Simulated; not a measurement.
{"formula": "Li2O", "space_group": "Fm-3m", "property": "stiffness", "units": {"bulk modulus": "GPa", "elastic constant C₁₁": "GPa", "elastic constant C₁₂": "GPa", "elastic constant C₄₄": "GPa"}, "notes": ["Crystals usually soften as they warm, so a modulus that is measured at room temperature tends to lie below the true one at 0 K.", "The starting structure is a measured one from the Crystallography Open Database, with 3 atoms in the primitive cell.", "A method without structure_from relaxed the crystal itself. Its time sums all of its runs on this crystal, with any search of magnetic orders. A method with structure_from starts from that ground state, whose runs its time leaves out, and so does one with relaxed_again_from, which then relaxes the crystal by its own method. Runs on elements and free atoms, which many crystals share, are mostly left out too. Machines differ, so like runs' times can differ severalfold. K-points are counted before symmetry."], "measured": [{"quantity": "bulk modulus", "value": 82, "conditions": "at 300 K, from the elastic constants", "source": "quoted by Gupta et al., arXiv:1112.6100, 2011"}, {"quantity": "elastic constant C₁₁", "value": 202, "conditions": "at 300 K", "source": "quoted by Gupta et al., arXiv:1112.6100, 2011"}, {"quantity": "elastic constant C₁₂", "value": 21.5, "conditions": "at 300 K", "source": "quoted by Gupta et al., arXiv:1112.6100, 2011"}, {"quantity": "elastic constant C₄₄", "value": 59, "conditions": "at 300 K", "source": "quoted by Gupta et al., arXiv:1112.6100, 2011"}], "calculated": {"learned potentials": [{"method": "PET-MAD, Reuss's bound at 300 K, on a structure that the potential relaxed and DFT didn't", "program": "the learned potential PET-MAD", "relaxed_again_from": "r²SCAN", "calculation": "quasi-harmonic phonons in a learned potential", "values": {"bulk modulus": 86.0}, "details": {"bulk modulus": "and 90.0 at 0 K without vibrations"}, "minus_measured": {"bulk modulus": 4.0}, "vCPU_hours": 0.077, "longest_run": "The learned potential PET-MAD, relaxation, and quasi-harmonic phonons in supercells (3-atom unit cell): 59 s on 4 vCPUs (AMD EPYC)"}, {"method": "PET-OMAD, Reuss's bound at 300 K, on a structure that the potential relaxed and DFT didn't", "program": "the learned potential PET-OMAD", "relaxed_again_from": "r²SCAN", "calculation": "quasi-harmonic phonons in a learned potential", "values": {"bulk modulus": 71.8}, "details": {"bulk modulus": "and 81.3 at 0 K without vibrations"}, "minus_measured": {"bulk modulus": -10.2}, "vCPU_hours": 0.052, "longest_run": "The learned potential PET-OMAD, relaxation, and quasi-harmonic phonons in supercells (3-atom unit cell): 35 s on 4 vCPUs (AMD EPYC)"}, {"method": "PET-OMat, Reuss's bound at 300 K, on a structure that the potential relaxed and DFT didn't", "program": "the learned potential PET-OMat", "relaxed_again_from": "r²SCAN", "calculation": "quasi-harmonic phonons in a learned potential", "values": {"bulk modulus": 76.6}, "details": {"bulk modulus": "and 80.9 at 0 K without vibrations"}, "minus_measured": {"bulk modulus": -5.4}, "vCPU_hours": 0.057, "longest_run": "The learned potential PET-OMat, relaxation, and quasi-harmonic phonons in supercells (3-atom unit cell): 37 s on 4 vCPUs (AMD EPYC)"}], "the local density approximation": [{"method": "LDA", "program": "our DFT code", "structure_from": "LDA", "calculation": "small strains", "values": {"bulk modulus": 94.1, "elastic constant C₁₁": 230, "elastic constant C₁₂": 26.1, "elastic constant C₄₄": 67.7}, "minus_measured": {"bulk modulus": 12.1, "elastic constant C₁₁": 28, "elastic constant C₁₂": 4.6, "elastic constant C₄₄": 8.7}, "vCPU_hours": 0.0067, "longest_run": "Our DFT code, LDA relaxation in a fixed cell for the elastic constants (3 atoms, 9×9×9 k-mesh, 3 steps): 4 s on 4 vCPUs (Intel Xeon)"}], "GGAs": [{"method": "AM05", "program": "VASP 6.6.1", "structure_from": "AM05", "calculation": "small strains", "values": {"bulk modulus": 79.7, "elastic constant C₁₁": 204, "elastic constant C₁₂": 17.7, "elastic constant C₄₄": 56.8}, "minus_measured": {"bulk modulus": -2.3, "elastic constant C₁₁": 2, "elastic constant C₁₂": -3.8, "elastic constant C₄₄": -2.2}}, {"method": "BLYP", "program": "our DFT code", "structure_from": "BLYP", "calculation": "small strains", "values": {"bulk modulus": 78.4, "elastic constant C₁₁": 203, "elastic constant C₁₂": 16.2, "elastic constant C₄₄": 54.4}, "minus_measured": {"bulk modulus": -3.6, "elastic constant C₁₁": 1, "elastic constant C₁₂": -5.3, "elastic constant C₄₄": -4.6}, "vCPU_hours": 0.0067, "longest_run": "Our DFT code, BLYP relaxation in a fixed cell for the elastic constants (3 atoms, 9×9×9 k-mesh, 2 steps): 4 s on 4 vCPUs (Intel Xeon)"}, {"method": "PBE", "program": "our DFT code", "structure_from": "PBE", "calculation": "small strains", "values": {"bulk modulus": 79.5, "elastic constant C₁₁": 202, "elastic constant C₁₂": 17.9, "elastic constant C₄₄": 55.2}, "minus_measured": {"bulk modulus": -2.5, "elastic constant C₁₁": 0, "elastic constant C₁₂": -3.6, "elastic constant C₄₄": -3.8}, "vCPU_hours": 0.011, "longest_run": "Our DFT code, PBE relaxation in a fixed cell for the elastic constants (3 atoms, 9×9×9 k-mesh, 1 step): 5 s on 4 vCPUs (Intel Xeon)"}, {"method": "PBEsol", "program": "our DFT code", "structure_from": "PBEsol", "calculation": "small strains", "values": {"bulk modulus": 82.9, "elastic constant C₁₁": 209, "elastic constant C₁₂": 19.8, "elastic constant C₄₄": 58.7}, "minus_measured": {"bulk modulus": 0.9, "elastic constant C₁₁": 7, "elastic constant C₁₂": -1.7, "elastic constant C₄₄": -0.3}, "vCPU_hours": 0.01, "longest_run": "Our DFT code, PBEsol relaxation in a fixed cell for the elastic constants (3 atoms, 9×9×9 k-mesh, 3 steps): 5 s on 4 vCPUs (Intel Xeon)"}, {"method": "PBEsol, Reuss's bound at 300 K, on the crystal relaxed again in that", "program": "Our DFT code; the learned potential PET-OMAD; the learned potential PET-MAD; the learned potential PET-OMat", "relaxed_again_from": "r²SCAN", "calculation": "quasi-harmonic phonons", "notes": ["Learned potentials only chose its wavevectors and screened its stability."], "values": {"bulk modulus": 73.9}, "details": {"bulk modulus": "and 82.8 at 0 K without vibrations"}, "minus_measured": {"bulk modulus": -8.1}, "vCPU_hours": 0.22, "longest_run": "Our DFT code, PBEsol single point (12 atoms, 100 k-points): 7 s on 4 vCPUs (Intel Xeon)"}, {"method": "revPBE", "program": "our DFT code", "structure_from": "revPBE", "calculation": "small strains", "values": {"bulk modulus": 72.9, "elastic constant C₁₁": 191, "elastic constant C₁₂": 14.0, "elastic constant C₄₄": 49.8}, "minus_measured": {"bulk modulus": -9.1, "elastic constant C₁₁": -11, "elastic constant C₁₂": -7.5, "elastic constant C₄₄": -9.2}, "vCPU_hours": 0.0033, "longest_run": "Our DFT code, revPBE relaxation in a fixed cell for the elastic constants (3 atoms, 9×9×9 k-mesh, 3 steps): 2 s on 4 vCPUs (Intel Xeon)"}, {"method": "RPBE", "program": "our DFT code", "structure_from": "RPBE", "calculation": "small strains", "values": {"bulk modulus": 72.6, "elastic constant C₁₁": 190, "elastic constant C₁₂": 14.2, "elastic constant C₄₄": 49.2}, "minus_measured": {"bulk modulus": -9.4, "elastic constant C₁₁": -12, "elastic constant C₁₂": -7.3, "elastic constant C₄₄": -9.8}, "vCPU_hours": 0.0078, "longest_run": "Our DFT code, RPBE relaxation in a fixed cell for the elastic constants (3 atoms, 9×9×9 k-mesh, 2 steps): 4 s on 4 vCPUs (Intel Xeon)"}], "GGAs with dispersion forces": [{"method": "BEEF-vdW", "program": "VASP 6.6.1", "structure_from": "BEEF-vdW", "calculation": "small strains", "values": {"bulk modulus": 82.5, "elastic constant C₁₁": 204, "elastic constant C₁₂": 21.6, "elastic constant C₄₄": 59.0}, "minus_measured": {"bulk modulus": 0.5, "elastic constant C₁₁": 2, "elastic constant C₁₂": 0.1, "elastic constant C₄₄": 0.0}}, {"method": "optB86b-vdW", "program": "VASP 6.6.1", "structure_from": "optB86b-vdW", "calculation": "small strains", "values": {"bulk modulus": 81.8, "elastic constant C₁₁": 206, "elastic constant C₁₂": 19.7, "elastic constant C₄₄": 59.9}, "minus_measured": {"bulk modulus": -0.2, "elastic constant C₁₁": 4, "elastic constant C₁₂": -1.8, "elastic constant C₄₄": 0.9}}, {"method": "optB88-vdW", "program": "VASP 6.6.1", "structure_from": "optB88-vdW", "calculation": "small strains", "values": {"bulk modulus": 82.9, "elastic constant C₁₁": 208, "elastic constant C₁₂": 20.1, "elastic constant C₄₄": 60.5}, "minus_measured": {"bulk modulus": 0.9, "elastic constant C₁₁": 6, "elastic constant C₁₂": -1.4, "elastic constant C₄₄": 1.5}}, {"method": "PBE+D3", "program": "our DFT code", "structure_from": "PBE+D3", "calculation": "small strains", "values": {"bulk modulus": 89.8, "elastic constant C₁₁": 220, "elastic constant C₁₂": 24.9, "elastic constant C₄₄": 68.2}, "minus_measured": {"bulk modulus": 7.8, "elastic constant C₁₁": 18, "elastic constant C₁₂": 3.4, "elastic constant C₄₄": 9.2}, "vCPU_hours": 0.016, "longest_run": "Our DFT code, PBE+D3 relaxation in a fixed cell for the elastic constants (3 atoms, 9×9×9 k-mesh, 3 steps): 8 s on 4 vCPUs (Intel Xeon)"}, {"method": "rev-vdW-DF2", "program": "VASP 6.6.1", "structure_from": "rev-vdW-DF2", "calculation": "small strains", "values": {"bulk modulus": 81.5, "elastic constant C₁₁": 206, "elastic constant C₁₂": 19.1, "elastic constant C₄₄": 59.4}, "minus_measured": {"bulk modulus": -0.5, "elastic constant C₁₁": 4, "elastic constant C₁₂": -2.4, "elastic constant C₄₄": 0.4}}, {"method": "revPBE+D3", "program": "our DFT code", "structure_from": "revPBE+D3", "calculation": "small strains", "values": {"bulk modulus": 92.6, "elastic constant C₁₁": 223, "elastic constant C₁₂": 27.6, "elastic constant C₄₄": 75.0}, "minus_measured": {"bulk modulus": 10.6, "elastic constant C₁₁": 21, "elastic constant C₁₂": 6.1, "elastic constant C₄₄": 16.0}, "vCPU_hours": 0.0044, "longest_run": "Our DFT code, revPBE+D3 relaxation in a fixed cell for the elastic constants (3 atoms, 9×9×9 k-mesh, 3 steps): 2 s on 4 vCPUs (Intel Xeon)"}, {"method": "rVV10", "program": "VASP 6.6.1", "structure_from": "rVV10", "calculation": "small strains", "values": {"bulk modulus": 82.0, "elastic constant C₁₁": 206, "elastic constant C₁₂": 19.9, "elastic constant C₄₄": 58.5}, "minus_measured": {"bulk modulus": 0.0, "elastic constant C₁₁": 4, "elastic constant C₁₂": -1.6, "elastic constant C₄₄": -0.5}}, {"method": "vdW-DF-cx", "program": "VASP 6.6.1", "structure_from": "vdW-DF-cx", "calculation": "small strains", "values": {"bulk modulus": 77.1, "elastic constant C₁₁": 198, "elastic constant C₁₂": 16.5, "elastic constant C₄₄": 57.4}, "minus_measured": {"bulk modulus": -4.9, "elastic constant C₁₁": -4, "elastic constant C₁₂": -5.0, "elastic constant C₄₄": -1.6}}, {"method": "vdW-DF2", "program": "VASP 6.6.1", "structure_from": "vdW-DF2", "calculation": "small strains", "values": {"bulk modulus": 79.6, "elastic constant C₁₁": 204, "elastic constant C₁₂": 17.6, "elastic constant C₄₄": 56.8}, "minus_measured": {"bulk modulus": -2.4, "elastic constant C₁₁": 2, "elastic constant C₁₂": -3.9, "elastic constant C₄₄": -2.2}}, {"method": "vdW-DF3-opt2", "program": "VASP 6.6.1", "structure_from": "vdW-DF3-opt2", "calculation": "small strains", "values": {"bulk modulus": 83.5, "elastic constant C₁₁": 210, "elastic constant C₁₂": 20.4, "elastic constant C₄₄": 61.0}, "minus_measured": {"bulk modulus": 1.5, "elastic constant C₁₁": 8, "elastic constant C₁₂": -1.1, "elastic constant C₄₄": 2.0}}], "meta-GGAs": [{"method": "LAK", "program": "VASP 6.6.1", "relaxed_again_from": "LAK", "calculation": "small strains", "values": {"bulk modulus": 87.1, "elastic constant C₁₁": 220, "elastic constant C₁₂": 20.6, "elastic constant C₄₄": 62.4}, "minus_measured": {"bulk modulus": 5.1, "elastic constant C₁₁": 18, "elastic constant C₁₂": -0.9, "elastic constant C₄₄": 3.4}, "notes_on_the_results": {"notes": ["VASP left the PAW compensation charge out of the functional (LNOAUGXC), except in each run's rough start in PBEsol."]}}, {"method": "MS2", "program": "VASP 6.6.1", "relaxed_again_from": "MS2", "calculation": "small strains", "values": {"bulk modulus": 88.6, "elastic constant C₁₁": 220, "elastic constant C₁₂": 22.9, "elastic constant C₄₄": 62.3}, "minus_measured": {"bulk modulus": 6.6, "elastic constant C₁₁": 18, "elastic constant C₁₂": 1.4, "elastic constant C₄₄": 3.3}, "notes_on_the_results": {"notes": ["VASP left the PAW compensation charge out of the functional (LNOAUGXC), except in each run's rough start in PBEsol."]}}, {"method": "r²SCAN", "program": "our DFT code", "structure_from": "r²SCAN", "calculation": "small strains", "values": {"bulk modulus": 87.2, "elastic constant C₁₁": 219, "elastic constant C₁₂": 21.3, "elastic constant C₄₄": 63.7}, "minus_measured": {"bulk modulus": 5.2, "elastic constant C₁₁": 17, "elastic constant C₁₂": -0.2, "elastic constant C₄₄": 4.7}, "vCPU_hours": 0.017, "longest_run": "Our DFT code, r²SCAN relaxation in a fixed cell for the elastic constants (3 atoms, 9×9×9 k-mesh, 3 steps): 8 s on 4 vCPUs (Intel Xeon)"}, {"method": "r²SCAN", "program": "VASP 6.6.1", "structure_from": "r²SCAN", "calculation": "small strains", "values": {"bulk modulus": 84.7, "elastic constant C₁₁": 217, "elastic constant C₁₂": 18.8, "elastic constant C₄₄": 61.5}, "minus_measured": {"bulk modulus": 2.7, "elastic constant C₁₁": 15, "elastic constant C₁₂": -2.7, "elastic constant C₄₄": 2.5}}, {"method": "r²SCAN+D3", "program": "our DFT code", "structure_from": "r²SCAN+D3", "calculation": "small strains", "values": {"bulk modulus": 92.4, "elastic constant C₁₁": 228, "elastic constant C₁₂": 24.7, "elastic constant C₄₄": 69.9}, "minus_measured": {"bulk modulus": 10.4, "elastic constant C₁₁": 26, "elastic constant C₁₂": 3.2, "elastic constant C₄₄": 10.9}, "vCPU_hours": 0.01, "longest_run": "Our DFT code, r²SCAN+D3 relaxation in a fixed cell for the elastic constants (3 atoms, 9×9×9 k-mesh, 3 steps): 6 s on 4 vCPUs (Intel Xeon)"}, {"method": "r²SCAN+D4", "program": "our DFT code", "structure_from": "r²SCAN+D4", "calculation": "small strains", "values": {"bulk modulus": 88.4, "elastic constant C₁₁": 221, "elastic constant C₁₂": 21.9, "elastic constant C₄₄": 65.3}, "minus_measured": {"bulk modulus": 6.4, "elastic constant C₁₁": 19, "elastic constant C₁₂": 0.4, "elastic constant C₄₄": 6.3}, "vCPU_hours": 0.022, "longest_run": "Our DFT code, r²SCAN+D4 relaxation in a fixed cell for the elastic constants (3 atoms, 9×9×9 k-mesh, 3 steps): 9 s on 4 vCPUs (Intel Xeon)"}, {"method": "r²SCAN+rVV10", "program": "our DFT code", "structure_from": "r²SCAN+rVV10", "calculation": "small strains", "values": {"bulk modulus": 88.6, "elastic constant C₁₁": 221, "elastic constant C₁₂": 22.6, "elastic constant C₄₄": 65.1}, "minus_measured": {"bulk modulus": 6.6, "elastic constant C₁₁": 19, "elastic constant C₁₂": 1.1, "elastic constant C₄₄": 6.1}, "vCPU_hours": 0.022, "longest_run": "Our DFT code, r²SCAN+rVV10 relaxation in a fixed cell for the elastic constants (3 atoms, 9×9×9 k-mesh, 3 steps): 10 s on 4 vCPUs (Intel Xeon)"}, {"method": "r²SCAN, Reuss's bound at 300 K", "program": "Our DFT code; the learned potential PET-OMAD; the learned potential PET-MAD; the learned potential PET-OMat", "structure_from": "r²SCAN", "calculation": "quasi-harmonic phonons", "notes": ["Learned potentials only chose its wavevectors and screened its stability."], "values": {"bulk modulus": 78.1}, "details": {"bulk modulus": "and 87.0 at 0 K without vibrations"}, "minus_measured": {"bulk modulus": -3.9}, "vCPU_hours": 0.45, "longest_run": "Our DFT code, r²SCAN single point (12 atoms, 112 k-points): 24 s on 4 vCPUs (Intel Xeon)"}, {"method": "SCAN", "program": "VASP 6.6.1", "structure_from": "SCAN", "calculation": "small strains", "values": {"bulk modulus": 88.4, "elastic constant C₁₁": 225, "elastic constant C₁₂": 20.0, "elastic constant C₄₄": 63.3}, "minus_measured": {"bulk modulus": 6.4, "elastic constant C₁₁": 23, "elastic constant C₁₂": -1.5, "elastic constant C₄₄": 4.3}}], "hybrid functionals": [{"method": "B3LYP", "program": "our DFT code", "structure_from": "B3LYP", "calculation": "small strains in a hybrid", "notes": ["Our DFT code strained the relaxed crystal in B3LYP. Its stresses are corrected for a coarse k-mesh by runs of r²SCAN."], "values": {"bulk modulus": 86.7, "elastic constant C₁₁": 219, "elastic constant C₁₂": 20.6, "elastic constant C₄₄": 61.4}, "minus_measured": {"bulk modulus": 4.7, "elastic constant C₁₁": 17, "elastic constant C₁₂": -0.9, "elastic constant C₄₄": 2.4}, "vCPU_hours": 0.052, "longest_run": "Our DFT code, B3LYP relaxation in a fixed cell for the elastic constants (3 atoms, 5×5×5 k-mesh, 3 steps): 5 s on 16 vCPUs (Intel Xeon)"}, {"method": "HSE06", "program": "our DFT code", "structure_from": "HSE06", "calculation": "small strains in HSE06", "notes": ["Our DFT code strained the relaxed crystal in HSE06. Its stresses are corrected for a coarse k-mesh by runs of r²SCAN."], "values": {"bulk modulus": 88.5, "elastic constant C₁₁": 220, "elastic constant C₁₂": 22.5, "elastic constant C₄₄": 62.7}, "minus_measured": {"bulk modulus": 6.5, "elastic constant C₁₁": 18, "elastic constant C₁₂": 1.0, "elastic constant C₄₄": 3.7}, "vCPU_hours": 0.11, "longest_run": "Our DFT code, HSE06 relaxation in a fixed cell for the elastic constants (3 atoms, 5×5×5 k-mesh, 2 steps): 16 s on 16 vCPUs (AMD EPYC)"}, {"method": "HSE06+D3", "program": "our DFT code", "structure_from": "HSE06+D3", "calculation": "small strains in HSE06", "notes": ["Our DFT code strained the relaxed crystal in HSE06+D3. Its stresses are corrected for a coarse k-mesh by runs of r²SCAN+rVV10."], "values": {"bulk modulus": 101, "elastic constant C₁₁": 242, "elastic constant C₁₂": 31.3, "elastic constant C₄₄": 77.8}, "minus_measured": {"bulk modulus": 19, "elastic constant C₁₁": 40, "elastic constant C₁₂": 9.8, "elastic constant C₄₄": 18.8}, "vCPU_hours": 0.1, "longest_run": "Our DFT code, r²SCAN+rVV10 relaxation in a fixed cell for the elastic constants (3 atoms, 9×9×9 k-mesh, 3 steps): 10 s on 4 vCPUs (Intel Xeon)"}, {"method": "HSEsol", "program": "our DFT code", "structure_from": "HSEsol", "calculation": "small strains in a hybrid", "notes": ["Our DFT code strained the relaxed crystal in HSEsol. Its stresses are corrected for a coarse k-mesh by runs of r²SCAN."], "values": {"bulk modulus": 91.3, "elastic constant C₁₁": 226, "elastic constant C₁₂": 24.1, "elastic constant C₄₄": 65.5}, "minus_measured": {"bulk modulus": 9.3, "elastic constant C₁₁": 24, "elastic constant C₁₂": 2.6, "elastic constant C₄₄": 6.5}, "vCPU_hours": 0.072, "longest_run": "Our DFT code, HSEsol relaxation in a fixed cell for the elastic constants (3 atoms, 5×5×5 k-mesh, 3 steps): 9 s on 16 vCPUs (AMD EPYC)"}, {"method": "PBE0", "program": "our DFT code", "structure_from": "PBE0", "calculation": "small strains in a hybrid", "notes": ["Our DFT code strained the relaxed crystal in PBE0. Its stresses are corrected for a coarse k-mesh by runs of r²SCAN."], "values": {"bulk modulus": 88.3, "elastic constant C₁₁": 220, "elastic constant C₁₂": 22.4, "elastic constant C₄₄": 62.5}, "minus_measured": {"bulk modulus": 6.3, "elastic constant C₁₁": 18, "elastic constant C₁₂": 0.9, "elastic constant C₄₄": 3.5}, "vCPU_hours": 0.046, "longest_run": "Our DFT code, PBE0 relaxation in a fixed cell for the elastic constants (3 atoms, 5×5×5 k-mesh, 2 steps): 4 s on 16 vCPUs (Intel Xeon)"}, {"method": "r²SCAN0", "program": "our DFT code", "structure_from": "r²SCAN0", "calculation": "small strains in a hybrid", "notes": ["Our DFT code strained the relaxed crystal in r²SCAN0. Its stresses are corrected for a coarse k-mesh by runs of r²SCAN."], "values": {"bulk modulus": 93.2, "elastic constant C₁₁": 230, "elastic constant C₁₂": 24.7, "elastic constant C₄₄": 68.1}, "minus_measured": {"bulk modulus": 11.2, "elastic constant C₁₁": 28, "elastic constant C₁₂": 3.2, "elastic constant C₄₄": 9.1}, "vCPU_hours": 0.063, "longest_run": "Our DFT code, r²SCAN0 relaxation in a fixed cell for the elastic constants (3 atoms, 5×5×5 k-mesh, 3 steps): 6 s on 16 vCPUs (AMD EPYC)"}, {"method": "r²SCANh", "program": "our DFT code", "structure_from": "r²SCANh", "calculation": "small strains in a hybrid", "notes": ["Our DFT code strained the relaxed crystal in r²SCANh. Its stresses are corrected for a coarse k-mesh by runs of r²SCAN."], "values": {"bulk modulus": 89.6, "elastic constant C₁₁": 223, "elastic constant C₁₂": 22.7, "elastic constant C₄₄": 65.4}, "minus_measured": {"bulk modulus": 7.6, "elastic constant C₁₁": 21, "elastic constant C₁₂": 1.2, "elastic constant C₄₄": 6.4}, "vCPU_hours": 0.056, "longest_run": "Our DFT code, r²SCANh relaxation in a fixed cell for the elastic constants (3 atoms, 5×5×5 k-mesh, 1 step): 6 s on 16 vCPUs (AMD EPYC)"}], "the RPA": [{"method": "RPA", "program": "VASP 6.6.1; our DFT code", "structure_from": "r²SCAN", "calculation": "the RPA on the bulk modulus", "uncertainty_of_the_calculation": {"bulk modulus": 4.5}, "values": {"bulk modulus": 86.7}, "minus_measured": {"bulk modulus": 4.7}}], "quantum Monte Carlo and coupled clusters": [{"method": "AFQMC, under hydrostatic pressure", "program": "Our DFT code; VASP 6.6.1", "structure_from": "r²SCAN", "calculation": "AFQMC on the volume", "qualified_as": {"bulk modulus": "in a supercell of 12 atoms, carried to the infinite crystal by the RPA"}, "uncertainty_of_the_calculation": {"bulk modulus": 8.0}, "notes": ["Our DFT code calculated the energy by auxiliary-field quantum Monte Carlo (AFQMC) at 7.21, 7.97 and 8.81 Å³ per atom, in a supercell of 12 atoms at one k-point, with a basis made from PBEsol's orbitals. VASP carried it to the infinite crystal by the random-phase approximation (RPA) on Hartree–Fock orbitals."], "values": {"bulk modulus": 88.3}, "minus_measured": {"bulk modulus": 6.3}}]}, "without_a_value": [{"methods": ["small strains, on revTPSS in VASP"], "why": "Our set-up doesn't run it: It has no ground state to start from."}, {"methods": ["small strains, on OFR2 in VASP"], "why": "Our set-up doesn't run it: It has no ground state to start from."}]}